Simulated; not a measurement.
{"formula": "NiF2", "space_group": "P4_2/mnm", "property": "cell", "units": {"volume": "Å³ per atom", "a": "Å", "c": "Å"}, "notes": ["The measured volume is a single paper's, mostly at room temperature, and other papers' can differ from it by 1 or 2%.", "A calculated cell leaves out zero-point and thermal expansion, unless its method names them.", "The starting structure is a measured one from the Crystallography Open Database, with 6 atoms in the primitive cell.", "The ground states with a U are in PBE+U (U = 6.2 eV on Ni) and r²SCAN+U (U = 2.4 eV on Ni).", "Each ground state has the lowest of a few collinear magnetic orders, which needn't be the real crystal's.", "A method without structure_from relaxed the crystal itself. Its time sums all of its runs on this crystal, with any search of magnetic orders. A method with structure_from starts from that ground state, whose runs its time leaves out, and so does one with relaxed_again_from, which then relaxes the crystal by its own method. Runs on elements and free atoms, which many crystals share, are mostly left out too. Machines differ, so like runs' times can differ severalfold. K-points are counted before symmetry."], "measured": [{"quantity": "volume", "value": 11.11, "conditions": "at an unlisted temperature", "source": "Costa et al., Acta Crystallographica B, 1993; COD 2100985"}, {"quantity": "a", "value": 4.65, "conditions": "at an unlisted temperature", "source": "Costa et al., Acta Crystallographica B, 1993; COD 2100985"}, {"quantity": "c", "value": 3.084, "conditions": "at an unlisted temperature", "source": "Costa et al., Acta Crystallographica B, 1993; COD 2100985"}], "calculated": {"learned potentials": [{"method": "PET-OMATPES (a learned potential that was trained on r²SCAN), at its own relaxed structure and not DFT's", "program": "UPET 0.3.1; MACE 0.3.16; ASE 3.30", "calculation": "a look by learned potentials", "values": {"volume": 11.02}, "minus_measured": {"volume": -0.09}, "vCPU_hours": 0.21, "longest_run": "The learned potentials MACE-MPA-0, PET-MAD, PET-OMat and PET-OMATPES, relaxation in each (12 atoms): 29 s on 4 vCPUs (AMD EPYC)"}], "the local density approximation": [{"method": "LDA", "program": "our DFT code", "values": {"volume": 10.3, "a": 4.545, "c": 2.991}, "minus_measured": {"volume": -0.81, "a": -0.105, "c": -0.093}, "volume_above_measured_percent": -7.3, "magnetic_order": "antiferromagnetic", "vCPU_hours": 0.33, "longest_run": "Our DFT code, LDA relaxation (12 atoms, 192 k-points, spin-polarised, 9 steps): 44 s on 4 vCPUs (AMD EPYC)"}], "GGAs": [{"method": "AM05", "program": "VASP 6.6.1", "values": {"volume": 10.99, "a": 4.654, "c": 3.045}, "minus_measured": {"volume": -0.12, "a": 0.004, "c": -0.039}, "volume_above_measured_percent": -1.1, "magnetic_order": "antiferromagnetic"}, {"method": "BLYP", "program": "our DFT code", "values": {"volume": 11.82, "a": 4.764, "c": 3.126}, "minus_measured": {"volume": 0.71, "a": 0.114, "c": 0.042}, "volume_above_measured_percent": 6.4, "magnetic_order": "antiferromagnetic", "vCPU_hours": 0.22, "longest_run": "Our DFT code, BLYP relaxation (6 atoms, 300 k-points, spin-polarised, 6 steps): 26 s on 4 vCPUs (AMD EPYC)"}, {"method": "PBE", "program": "VASP 6.6.1", "values": {"volume": 11.53, "a": 4.723, "c": 3.1}, "minus_measured": {"volume": 0.42, "a": 0.073, "c": 0.016}, "volume_above_measured_percent": 3.7, "magnetic_order": "antiferromagnetic"}, {"method": "PBE", "program": "our DFT code", "values": {"volume": 11.49, "a": 4.72, "c": 3.095}, "minus_measured": {"volume": 0.38, "a": 0.07, "c": 0.011}, "volume_above_measured_percent": 3.4, "magnetic_order": "antiferromagnetic", "vCPU_hours": 0.32, "longest_run": "Our DFT code, PBE relaxation (6 atoms, 300 k-points, spin-polarised, 5 steps): 29 s on 4 vCPUs (AMD EPYC)"}, {"method": "PBEsol", "program": "our DFT code", "values": {"volume": 10.88, "a": 4.634, "c": 3.039}, "minus_measured": {"volume": -0.23, "a": -0.016, "c": -0.045}, "volume_above_measured_percent": -2.1, "magnetic_order": "antiferromagnetic", "vCPU_hours": 0.23, "longest_run": "Our DFT code, PBEsol relaxation (12 atoms, 4×4×4 k-mesh, spin-polarised, 6 steps): 32 s on 4 vCPUs (AMD EPYC)"}, {"method": "PBEsol", "program": "VASP 6.6.1", "values": {"volume": 10.91, "a": 4.637, "c": 3.043}, "minus_measured": {"volume": -0.2, "a": -0.013, "c": -0.041}, "volume_above_measured_percent": -1.9, "magnetic_order": "antiferromagnetic"}, {"method": "revPBE", "program": "our DFT code", "values": {"volume": 11.94, "a": 4.787, "c": 3.125}, "minus_measured": {"volume": 0.83, "a": 0.137, "c": 0.041}, "volume_above_measured_percent": 7.4, "magnetic_order": "antiferromagnetic", "vCPU_hours": 0.19, "longest_run": "Our DFT code, revPBE relaxation (6 atoms, 504 k-points, spin-polarised, 4 steps): 30 s on 4 vCPUs (AMD EPYC)"}, {"method": "RPBE", "program": "our DFT code", "values": {"volume": 12.09, "a": 4.809, "c": 3.137}, "minus_measured": {"volume": 0.98, "a": 0.159, "c": 0.053}, "volume_above_measured_percent": 8.8, "magnetic_order": "antiferromagnetic", "vCPU_hours": 0.19, "longest_run": "Our DFT code, RPBE relaxation (6 atoms, 300 k-points, spin-polarised, 7 steps): 29 s on 4 vCPUs (AMD EPYC)"}, {"method": "PBEsol, at 300 K with vibrations, on the crystal relaxed again in that", "program": "Our DFT code; the learned potential PET-OMat", "relaxed_again_from": "r²SCAN+U", "calculation": "quasi-harmonic phonons", "magnetic_order_of_its_ground_state": "antiferromagnetic", "notes": ["Learned potentials only chose its wavevectors and screened its stability."], "values": {"volume": 11.01}, "details": {"volume": "and 10.88 without them"}, "minus_measured": {"volume": -0.1}, "vCPU_hours": 15, "longest_run": "Our DFT code, PBEsol single point (36 atoms, 64 k-points, spin-polarised): 2.8 min on 16 vCPUs (Intel Xeon)"}], "GGAs with dispersion forces": [{"method": "BEEF-vdW", "program": "VASP 6.6.1", "values": {"volume": 11.86, "a": 4.766, "c": 3.132}, "minus_measured": {"volume": 0.75, "a": 0.116, "c": 0.048}, "volume_above_measured_percent": 6.7, "magnetic_order": "antiferromagnetic"}, {"method": "optB86b-vdW", "program": "VASP 6.6.1", "values": {"volume": 11.16, "a": 4.662, "c": 3.08}, "minus_measured": {"volume": 0.05, "a": 0.012, "c": -0.004}, "volume_above_measured_percent": 0.4, "magnetic_order": "antiferromagnetic"}, {"method": "optB88-vdW", "program": "VASP 6.6.1", "values": {"volume": 11.26, "a": 4.675, "c": 3.092}, "minus_measured": {"volume": 0.15, "a": 0.025, "c": 0.008}, "volume_above_measured_percent": 1.3, "magnetic_order": "antiferromagnetic"}, {"method": "PBE+D3", "program": "our DFT code", "caution": "Some of these results are doubtful; see the notes after them.", "values": {"volume": 11.3, "a": 4.687, "c": 3.087}, "minus_measured": {"volume": 0.19, "a": 0.037, "c": 0.003}, "volume_above_measured_percent": 1.7, "magnetic_order": "antiferromagnetic", "vCPU_hours": 0.33, "longest_run": "Our DFT code, PBE+D3 relaxation (6 atoms, 300 k-points, spin-polarised, 5 steps): 33 s on 4 vCPUs (AMD EPYC)", "notes_on_the_results": {"notes": ["D3's coefficients change steeply with this crystal's size, which may have given it a false cell, energy, modulus or magnetic order."]}}, {"method": "rev-vdW-DF2", "program": "VASP 6.6.1", "values": {"volume": 11.21, "a": 4.67, "c": 3.084}, "minus_measured": {"volume": 0.1, "a": 0.02, "c": 0.0}, "volume_above_measured_percent": 0.9, "magnetic_order": "antiferromagnetic"}, {"method": "revPBE+D3", "program": "our DFT code", "caution": "Some of these results are doubtful; see the notes after them.", "values": {"volume": 11.51, "a": 4.713, "c": 3.108}, "minus_measured": {"volume": 0.4, "a": 0.063, "c": 0.024}, "volume_above_measured_percent": 3.5, "magnetic_order": "antiferromagnetic", "vCPU_hours": 0.17, "longest_run": "Our DFT code, revPBE+D3 single point (24 atoms, 50 k-points, spin-polarised, light settings): 23 s on 4 vCPUs (Intel Xeon)", "notes_on_the_results": {"notes": ["D3's coefficients change steeply with this crystal's size, which may have given it a false cell, energy, modulus or magnetic order."]}}, {"method": "rVV10", "program": "VASP 6.6.1", "values": {"volume": 11.44, "a": 4.696, "c": 3.112}, "minus_measured": {"volume": 0.33, "a": 0.046, "c": 0.028}, "volume_above_measured_percent": 2.9, "magnetic_order": "antiferromagnetic"}, {"method": "vdW-DF-cx", "program": "VASP 6.6.1", "values": {"volume": 11.05, "a": 4.651, "c": 3.065}, "minus_measured": {"volume": -0.06, "a": 0.001, "c": -0.019}, "volume_above_measured_percent": -0.6, "magnetic_order": "antiferromagnetic"}, {"method": "vdW-DF2", "program": "VASP 6.6.1", "values": {"volume": 12.02, "a": 4.774, "c": 3.164}, "minus_measured": {"volume": 0.91, "a": 0.124, "c": 0.08}, "volume_above_measured_percent": 8.1, "magnetic_order": "antiferromagnetic"}, {"method": "vdW-DF3-opt2", "program": "VASP 6.6.1", "values": {"volume": 11.11, "a": 4.655, "c": 3.078}, "minus_measured": {"volume": 0.0, "a": 0.005, "c": -0.006}, "volume_above_measured_percent": 0.0, "magnetic_order": "antiferromagnetic"}], "meta-GGAs": [{"method": "LAK", "program": "VASP 6.6.1", "values": {"volume": 11.35, "a": 4.684, "c": 3.104}, "minus_measured": {"volume": 0.24, "a": 0.034, "c": 0.02}, "volume_above_measured_percent": 2.1, "magnetic_order": "antiferromagnetic"}, {"method": "MS2", "program": "VASP 6.6.1", "values": {"volume": 11.09, "a": 4.659, "c": 3.066}, "minus_measured": {"volume": -0.02, "a": 0.009, "c": -0.018}, "volume_above_measured_percent": -0.2, "magnetic_order": "antiferromagnetic"}, {"method": "OFR2", "program": "VASP 6.6.1", "values": {"volume": 10.92, "a": 4.628, "c": 3.058}, "minus_measured": {"volume": -0.19, "a": -0.022, "c": -0.026}, "volume_above_measured_percent": -1.8, "magnetic_order": "antiferromagnetic"}, {"method": "revTPSS", "program": "VASP 6.6.1", "values": {"volume": 11.2, "a": 4.677, "c": 3.073}, "minus_measured": {"volume": 0.09, "a": 0.027, "c": -0.011}, "volume_above_measured_percent": 0.8, "magnetic_order": "antiferromagnetic"}, {"method": "r²SCAN", "program": "our DFT code", "values": {"volume": 11.03, "a": 4.649, "c": 3.061}, "minus_measured": {"volume": -0.08, "a": -0.001, "c": -0.023}, "volume_above_measured_percent": -0.8, "magnetic_order": "antiferromagnetic", "vCPU_hours": 0.29, "longest_run": "Our DFT code, r²SCAN single point with band energies (6 atoms, 512 k-points, bands at 166 k-points, spin-polarised): 20 s on 4 vCPUs (Intel Xeon)"}, {"method": "r²SCAN", "program": "VASP 6.6.1", "values": {"volume": 11.05, "a": 4.653, "c": 3.064}, "minus_measured": {"volume": -0.06, "a": 0.003, "c": -0.02}, "volume_above_measured_percent": -0.5, "magnetic_order": "antiferromagnetic"}, {"method": "r²SCAN", "program": "ABINIT 10.8.3", "values": {"volume": 11.06, "a": 4.65, "c": 3.069}, "minus_measured": {"volume": -0.05, "a": 0.0, "c": -0.015}, "volume_above_measured_percent": -0.5, "magnetic_order": "antiferromagnetic"}, {"method": "r²SCAN+D3", "program": "our DFT code", "values": {"volume": 10.95, "a": 4.636, "c": 3.057}, "minus_measured": {"volume": -0.16, "a": -0.014, "c": -0.027}, "volume_above_measured_percent": -1.5, "magnetic_order": "antiferromagnetic", "vCPU_hours": 0.34, "longest_run": "Our DFT code, r²SCAN+D3 relaxation (6 atoms, 588 k-points, spin-polarised, 4 steps): 31 s on 16 vCPUs (Intel Xeon)"}, {"method": "r²SCAN+D4", "program": "our DFT code", "values": {"volume": 10.95, "a": 4.636, "c": 3.057}, "minus_measured": {"volume": -0.16, "a": -0.014, "c": -0.027}, "volume_above_measured_percent": -1.5, "magnetic_order": "antiferromagnetic", "vCPU_hours": 0.32, "longest_run": "Our DFT code, r²SCAN+D4 relaxation (6 atoms, 588 k-points, spin-polarised, 4 steps): 26 s on 16 vCPUs (Intel Xeon)"}, {"method": "r²SCAN+rVV10", "program": "our DFT code", "values": {"volume": 10.9, "a": 4.627, "c": 3.055}, "minus_measured": {"volume": -0.21, "a": -0.023, "c": -0.029}, "volume_above_measured_percent": -1.9, "magnetic_order": "antiferromagnetic", "vCPU_hours": 0.64, "longest_run": "Our DFT code, r²SCAN+rVV10 relaxation (6 atoms, 588 k-points, spin-polarised, 4 steps): 69 s on 16 vCPUs (Intel Xeon)"}, {"method": "r²SCAN-L", "program": "VASP 6.6.1", "values": {"volume": 11.21, "a": 4.666, "c": 3.089}, "minus_measured": {"volume": 0.1, "a": 0.016, "c": 0.005}, "volume_above_measured_percent": 0.8, "magnetic_order": "antiferromagnetic"}], "functionals with a Hubbard U": [{"method": "PBE+U", "program": "our DFT code", "values": {"volume": 11.81, "a": 4.759, "c": 3.129}, "minus_measured": {"volume": 0.7, "a": 0.109, "c": 0.045}, "volume_above_measured_percent": 6.3, "magnetic_order": "antiferromagnetic", "vCPU_hours": 0.28, "longest_run": "Our DFT code, PBE+U relaxation (6 atoms, 128 k-points, spin-polarised, 6 steps): 34 s on 4 vCPUs (AMD EPYC)"}, {"method": "r²SCAN+U", "program": "our DFT code", "values": {"volume": 11.13, "a": 4.663, "c": 3.072}, "minus_measured": {"volume": 0.02, "a": 0.013, "c": -0.012}, "volume_above_measured_percent": 0.2, "magnetic_order": "antiferromagnetic", "vCPU_hours": 0.33, "longest_run": "Our DFT code, r²SCAN+U single point (24 atoms, 32 k-points, spin-polarised, light settings): 23 s on 4 vCPUs (AMD EPYC)"}, {"method": "r²SCAN+U, at 300 K with vibrations", "program": "Our DFT code; the learned potential PET-OMat", "structure_from": "r²SCAN+U", "calculation": "quasi-harmonic phonons", "magnetic_order_of_its_ground_state": "antiferromagnetic", "notes": ["Learned potentials only chose its wavevectors and screened its stability."], "values": {"volume": 11.26}, "details": {"volume": "and 11.13 without them"}, "minus_measured": {"volume": 0.15}, "vCPU_hours": 15, "longest_run": "Our DFT code, r²SCAN+U single point (36 atoms, 24 k-points, spin-polarised): 3.5 min on 16 vCPUs (Intel Xeon)"}], "hybrid functionals": [{"method": "B3LYP", "program": "our DFT code", "values": {"volume": 11.48, "a": 4.71, "c": 3.103}, "minus_measured": {"volume": 0.37, "a": 0.06, "c": 0.019}, "volume_above_measured_percent": 3.3, "magnetic_order": "antiferromagnetic", "vCPU_hours": 1.4, "longest_run": "Our DFT code, B3LYP relaxation (6 atoms, 54 k-points, spin-polarised, 5 steps): 88 s on 16 vCPUs (Intel Xeon)"}, {"method": "HSE06", "program": "our DFT code", "values": {"volume": 11.24, "a": 4.678, "c": 3.083}, "minus_measured": {"volume": 0.13, "a": 0.028, "c": -0.001}, "volume_above_measured_percent": 1.2, "magnetic_order": "antiferromagnetic", "vCPU_hours": 1.3, "longest_run": "Our DFT code, HSE06 relaxation (6 atoms, 54 k-points, spin-polarised, 4 steps): 1.7 min on 16 vCPUs (Intel Xeon)"}, {"method": "HSE06+D3", "program": "our DFT code", "caution": "Some of these results are doubtful; see the notes after them.", "values": {"volume": 11.06, "a": 4.648, "c": 3.072}, "minus_measured": {"volume": -0.05, "a": -0.002, "c": -0.012}, "volume_above_measured_percent": -0.5, "magnetic_order": "antiferromagnetic", "vCPU_hours": 1.5, "longest_run": "Our DFT code, r²SCAN+rVV10 relaxation (6 atoms, 588 k-points, spin-polarised, 4 steps): 69 s on 16 vCPUs (Intel Xeon)", "notes_on_the_results": {"notes": ["D3's coefficients change steeply with this crystal's size, which may have given it a false cell, energy, modulus or magnetic order."]}}, {"method": "HSEsol", "program": "our DFT code", "values": {"volume": 10.8, "a": 4.615, "c": 3.043}, "minus_measured": {"volume": -0.31, "a": -0.035, "c": -0.041}, "volume_above_measured_percent": -2.8, "magnetic_order": "antiferromagnetic", "vCPU_hours": 1.4, "longest_run": "Our DFT code, HSEsol relaxation (6 atoms, 54 k-points, spin-polarised, 4 steps): 72 s on 16 vCPUs (Intel Xeon)"}, {"method": "PBE0", "program": "our DFT code", "values": {"volume": 11.22, "a": 4.675, "c": 3.081}, "minus_measured": {"volume": 0.11, "a": 0.025, "c": -0.003}, "volume_above_measured_percent": 1.0, "magnetic_order": "antiferromagnetic", "vCPU_hours": 1.3, "longest_run": "Our DFT code, PBE0 relaxation (6 atoms, 54 k-points, spin-polarised, 4 steps): 77 s on 16 vCPUs (AMD EPYC)"}, {"method": "r²SCAN0", "program": "our DFT code", "values": {"volume": 10.94, "a": 4.633, "c": 3.058}, "minus_measured": {"volume": -0.17, "a": -0.017, "c": -0.026}, "volume_above_measured_percent": -1.6, "magnetic_order": "antiferromagnetic", "vCPU_hours": 1.3, "longest_run": "Our DFT code, r²SCAN0 relaxation (6 atoms, 54 k-points, spin-polarised, 4 steps): 71 s on 16 vCPUs (AMD EPYC)"}, {"method": "r²SCANh", "program": "our DFT code", "values": {"volume": 10.99, "a": 4.642, "c": 3.061}, "minus_measured": {"volume": -0.12, "a": -0.008, "c": -0.023}, "volume_above_measured_percent": -1.1, "magnetic_order": "antiferromagnetic", "vCPU_hours": 1.5, "longest_run": "Our DFT code, r²SCANh single point with band energies (6 atoms, 108 k-points, bands at 3 k-points, spin-polarised): 1.8 min on 16 vCPUs (Intel Xeon)"}]}, "without_a_value": [{"methods": ["SCAN in VASP"], "why": "Our set-up doesn't run it."}, {"methods": ["AFQMC on the volume"], "why": "Our set-up doesn't run it: As it's set up here, AFQMC walks closed shells at one k-point, so it takes only an insulator without moments, and this crystal isn't one."}]}